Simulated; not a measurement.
{"formula": "KI", "space_group": "Fm-3m", "property": "thermal conductivity of the lattice", "units": {"thermal conductivity of the lattice": "W/(m K)"}, "notes": ["Defects scatter too, so a real sample's value tends to lie below a perfect crystal's.", "The starting structure is a measured one from the Crystallography Open Database, with 2 atoms in the primitive cell.", "A method without structure_from relaxed the crystal itself. Its time sums all of its runs on this crystal, with any search of magnetic orders. A method with structure_from starts from that ground state, whose runs its time leaves out, and so does one with relaxed_again_from, which then relaxes the crystal by its own method. Runs on elements and free atoms, which many crystals share, are mostly left out too. Machines differ, so like runs' times can differ severalfold. K-points are counted before symmetry."], "measured": [{"quantity": "thermal conductivity of the lattice", "value": 2.6, "conditions": "at 300 K", "source": "quoted by Toher et al., arXiv:1407.7789, 2014"}], "calculated": {"other methods": [{"method": "Slack's formula on r²SCAN's elastic constants, at 300 K", "program": "dft", "structure_from": "r²SCAN", "calculation": "Christoffel's equation for sound", "notes": ["This is Slack's formula, with a Grüneisen parameter that is only guessed from Poisson's ratio. No scattering of phonons was calculated, and it is often over twofold off."], "values": {"thermal conductivity of the lattice": 1.7}, "minus_measured": {"thermal conductivity of the lattice": -0.9}, "vCPU_hours": 0.012, "longest_run": "r²SCAN relaxation in a fixed cell for the elastic constants (2 atoms, 6×6×6 k-mesh, 1 step): 6 s on 4 vCPUs (Intel Xeon)"}]}}